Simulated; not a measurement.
{"formula": "Ba2TiGe2O8", "space_group": "Cmm2", "property": "cell", "units": {"volume": "Å³ per atom"}, "notes": ["The measured volume is a single paper's, mostly at room temperature, and other papers' can differ from it by 1 or 2%.", "A calculated cell leaves out zero-point and thermal expansion, unless its method names them.", "The starting structure is a measured one from the Crystallography Open Database, with 26 atoms in the primitive cell.", "A method without structure_from relaxed the crystal itself. Its time sums all of its runs on this crystal, with any search of magnetic orders. A method with structure_from starts from that ground state, whose runs its time leaves out, and so does one with relaxed_again_from, which then relaxes the crystal by its own method. Runs on elements and free atoms, which many crystals share, are mostly left out too. Machines differ, so like runs' times can differ severalfold. K-points are counted before symmetry."], "measured": [{"quantity": "volume", "value": 15.61, "conditions": "at an unlisted temperature", "source": "Nippon Kagaku Kaishi, page 1557, 1981; COD 1535735"}], "calculated": {"the local density approximation": [{"method": "LDA", "program": "dft", "values": {"volume": 15.07}, "minus_measured": {"volume": -0.54}, "volume_above_measured_percent": -3.5, "vCPU_hours": 0.31, "longest_run": "LDA single point (26 atoms, 24 k-points, spin-polarised): 70 s on 4 vCPUs (Intel Xeon)"}], "GGAs": [{"method": "BLYP", "program": "dft", "values": {"volume": 17.01}, "minus_measured": {"volume": 1.4}, "volume_above_measured_percent": 8.9, "vCPU_hours": 0.57, "longest_run": "BLYP relaxation (26 atoms, 24 k-points, 8 steps): 76 s on 4 vCPUs (Intel Xeon)"}, {"method": "PBE", "program": "dft", "values": {"volume": 16.42}, "minus_measured": {"volume": 0.81}, "volume_above_measured_percent": 5.1, "vCPU_hours": 0.46, "longest_run": "PBE relaxation (26 atoms, 24 k-points, 8 steps): 67 s on 4 vCPUs (Intel Xeon)"}, {"method": "PBEsol", "program": "dft", "values": {"volume": 15.67}, "minus_measured": {"volume": 0.06}, "volume_above_measured_percent": 0.4, "vCPU_hours": 0.34, "longest_run": "PBEsol single point (26 atoms, 24 k-points, spin-polarised): 72 s on 4 vCPUs (Intel Xeon)"}, {"method": "revPBE", "program": "dft", "values": {"volume": 16.93}, "minus_measured": {"volume": 1.32}, "volume_above_measured_percent": 8.4, "vCPU_hours": 0.44, "longest_run": "revPBE relaxation (26 atoms, 24 k-points, 9 steps): 55 s on 4 vCPUs (Intel Xeon)"}, {"method": "RPBE", "program": "dft", "values": {"volume": 17.1}, "minus_measured": {"volume": 1.49}, "volume_above_measured_percent": 9.5, "vCPU_hours": 0.39, "longest_run": "RPBE relaxation (26 atoms, 24 k-points, 9 steps): 55 s on 4 vCPUs (Intel Xeon)"}], "GGAs with dispersion forces": [{"method": "PBE+D3", "program": "dft", "values": {"volume": 16.0}, "minus_measured": {"volume": 0.39}, "volume_above_measured_percent": 2.5, "vCPU_hours": 0.34, "longest_run": "PBE+D3 single point (26 atoms, 24 k-points, spin-polarised): 71 s on 4 vCPUs (Intel Xeon)"}, {"method": "revPBE+D3", "program": "dft", "values": {"volume": 16.13}, "minus_measured": {"volume": 0.52}, "volume_above_measured_percent": 3.3, "vCPU_hours": 0.46, "longest_run": "revPBE+D3 relaxation (26 atoms, 24 k-points, 8 steps): 77 s on 4 vCPUs (Intel Xeon)"}], "meta-GGAs": [{"method": "r²SCAN", "program": "dft", "values": {"volume": 15.84}, "minus_measured": {"volume": 0.23}, "volume_above_measured_percent": 1.4, "vCPU_hours": 0.52, "longest_run": "r²SCAN single point (26 atoms, 24 k-points, spin-polarised): 42 s on 4 vCPUs (Intel Xeon)"}, {"method": "r²SCAN+D3", "program": "dft", "values": {"volume": 15.65}, "minus_measured": {"volume": 0.04}, "volume_above_measured_percent": 0.2, "vCPU_hours": 0.55, "longest_run": "r²SCAN+D3 single point (26 atoms, 24 k-points, spin-polarised): 71 s on 4 vCPUs (Intel Xeon)"}, {"method": "r²SCAN+D4", "program": "dft", "values": {"volume": 15.7}, "minus_measured": {"volume": 0.09}, "volume_above_measured_percent": 0.5, "vCPU_hours": 0.46, "longest_run": "r²SCAN+D4 single point (26 atoms, 24 k-points, spin-polarised): 72 s on 4 vCPUs (Intel Xeon)"}, {"method": "r²SCAN+rVV10", "program": "dft", "values": {"volume": 15.59}, "minus_measured": {"volume": -0.02}, "volume_above_measured_percent": -0.2, "vCPU_hours": 0.61, "longest_run": "r²SCAN+rVV10 single point (26 atoms, 24 k-points, spin-polarised): 39 s on 4 vCPUs (Intel Xeon)"}], "hybrid functionals": [{"method": "B3LYP", "program": "dft", "values": {"volume": 16.45}, "minus_measured": {"volume": 0.84}, "volume_above_measured_percent": 5.3, "vCPU_hours": 1.6, "longest_run": "B3LYP relaxation (26 atoms, 8 k-points, 7 steps): 1.9 min on 16 vCPUs (Intel Xeon)"}, {"method": "HSE06", "program": "dft", "values": {"volume": 15.95}, "minus_measured": {"volume": 0.34}, "volume_above_measured_percent": 2.1, "vCPU_hours": 1.2, "longest_run": "HSE06 single point with band energies (26 atoms, 16 k-points, bands at 5 k-points): 66 s on 16 vCPUs (Intel Xeon)"}, {"method": "HSE06+D3", "program": "dft", "values": {"volume": 15.45}, "minus_measured": {"volume": -0.16}, "volume_above_measured_percent": -1.1, "vCPU_hours": 1.1, "longest_run": "HSE06 single point with band energies (26 atoms, 16 k-points, bands at 4 k-points): 59 s on 16 vCPUs (Intel Xeon)"}, {"method": "HSEsol", "program": "dft", "values": {"volume": 15.44}, "minus_measured": {"volume": -0.17}, "volume_above_measured_percent": -1.1, "vCPU_hours": 3.0, "longest_run": "HSEsol relaxation (26 atoms, 8 k-points, 8 steps): 5.9 min on 16 vCPUs (Intel Xeon)"}, {"method": "PBE0", "program": "dft", "values": {"volume": 15.93}, "minus_measured": {"volume": 0.32}, "volume_above_measured_percent": 2.0, "vCPU_hours": 1.3, "longest_run": "PBE0 single point with band energies (26 atoms, 16 k-points, bands at 5 k-points): 75 s on 16 vCPUs (Intel Xeon)"}, {"method": "r²SCAN0", "program": "dft", "values": {"volume": 15.62}, "minus_measured": {"volume": 0.01}, "volume_above_measured_percent": 0.0, "vCPU_hours": 1.3, "longest_run": "r²SCAN0 relaxation (26 atoms, 8 k-points, 6 steps): 95 s on 16 vCPUs (Intel Xeon)"}, {"method": "r²SCANh", "program": "dft", "values": {"volume": 15.75}, "minus_measured": {"volume": 0.14}, "volume_above_measured_percent": 0.9, "vCPU_hours": 1.1, "longest_run": "r²SCANh relaxation (26 atoms, 8 k-points, 5 steps): 59 s on 16 vCPUs (Intel Xeon)"}]}, "notes_on_the_results": {"notes_on_several_methods": [{"methods": "all", "note": "Its relaxed structure has space group P4bm."}]}}